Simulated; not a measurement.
{"formula": "LuPd", "space_group": "Pm-3m", "property": "cell", "units": {"volume": "Å³ per atom", "a": "Å"}, "notes": ["The measured volume is a single paper's, mostly at room temperature, and other papers' can differ from it by 1 or 2%.", "A calculated cell leaves out zero-point and thermal expansion, unless its method names them.", "The starting structure is a measured one from the Crystallography Open Database, with 2 atoms in the primitive cell.", "Each ground state has the lowest of a few collinear magnetic orders, which needn't be the real crystal's.", "A method without structure_from relaxed the crystal itself. Its time sums all of its runs on this crystal, with any search of magnetic orders. A method with structure_from starts from that ground state, whose runs its time leaves out, and so does one with relaxed_again_from, which then relaxes the crystal by its own method. Runs on elements and free atoms, which many crystals share, are mostly left out too. Machines differ, so like runs' times can differ severalfold. K-points are counted before symmetry."], "measured": [{"quantity": "volume", "value": 20.04, "conditions": "at an unlisted temperature", "source": "Walter and Wohlleben, Physical Review B 35, 3576, 1987; COD 1523057"}, {"quantity": "a", "value": 3.422, "conditions": "at an unlisted temperature", "source": "Walter and Wohlleben, Physical Review B 35, 3576, 1987; COD 1523057"}], "calculated": {"learned potentials": [{"method": "MACE-MPA-0 (a learned potential that was trained on PBE), at its own relaxed structure and not DFT's", "program": "UPET 0.3.1; MACE 0.3.16; ASE 3.30", "calculation": "a look by learned potentials", "values": {"volume": 20.38}, "minus_measured": {"volume": 0.34}, "vCPU_hours": 0.33, "longest_run": "The learned potentials MACE-MPA-0, PET-MAD, PET-OMat and PET-OMATPES, relaxation in each (36 atoms): 48 s on 4 vCPUs (AMD EPYC)", "time_is_shared_with": ["PET-MAD", "PET-OMATPES", "PET-OMat"]}, {"method": "PET-MAD (a learned potential that was trained on r²SCAN), at its own relaxed structure and not DFT's", "program": "UPET 0.3.1; MACE 0.3.16; ASE 3.30", "calculation": "a look by learned potentials", "values": {"volume": 19.77}, "minus_measured": {"volume": -0.27}, "vCPU_hours": 0.33, "longest_run": "The learned potentials MACE-MPA-0, PET-MAD, PET-OMat and PET-OMATPES, relaxation in each (36 atoms): 48 s on 4 vCPUs (AMD EPYC)", "time_is_shared_with": ["PET-OMATPES", "PET-OMat", "MACE-MPA-0"]}, {"method": "PET-OMat (a learned potential that was trained on PBE), at its own relaxed structure and not DFT's", "program": "UPET 0.3.1; MACE 0.3.16; ASE 3.30", "calculation": "a look by learned potentials", "values": {"volume": 20.32}, "minus_measured": {"volume": 0.28}, "vCPU_hours": 0.33, "longest_run": "The learned potentials MACE-MPA-0, PET-MAD, PET-OMat and PET-OMATPES, relaxation in each (36 atoms): 48 s on 4 vCPUs (AMD EPYC)", "time_is_shared_with": ["PET-MAD", "PET-OMATPES", "MACE-MPA-0"]}, {"method": "PET-OMATPES (a learned potential that was trained on r²SCAN), at its own relaxed structure and not DFT's", "program": "UPET 0.3.1; MACE 0.3.16; ASE 3.30", "calculation": "a look by learned potentials", "values": {"volume": 19.78}, "minus_measured": {"volume": -0.26}, "vCPU_hours": 0.33, "longest_run": "The learned potentials MACE-MPA-0, PET-MAD, PET-OMat and PET-OMATPES, relaxation in each (36 atoms): 48 s on 4 vCPUs (AMD EPYC)", "time_is_shared_with": ["PET-MAD", "PET-OMat", "MACE-MPA-0"]}], "the local density approximation": [{"method": "LDA", "program": "our DFT code", "values": {"volume": 18.77, "a": 3.348}, "minus_measured": {"volume": -1.27, "a": -0.074}, "volume_above_measured_percent": -6.3, "magnetic_order": "none", "vCPU_hours": 0.027, "longest_run": "Our DFT code, LDA relaxation (2 atoms, 5,488 k-points, 5 steps): 6 s on 4 vCPUs (AMD EPYC)"}], "GGAs": [{"method": "AM05", "program": "VASP 6.6.1", "values": {"volume": 19.58, "a": 3.396}, "minus_measured": {"volume": -0.46, "a": -0.026}, "volume_above_measured_percent": -2.3, "magnetic_order": "none"}, {"method": "BLYP", "program": "our DFT code", "values": {"volume": 21.32, "a": 3.494}, "minus_measured": {"volume": 1.28, "a": 0.072}, "volume_above_measured_percent": 6.4, "magnetic_order": "none", "vCPU_hours": 0.026, "longest_run": "Our DFT code, BLYP relaxation (2 atoms, 2,916 k-points, 5 steps): 5 s on 4 vCPUs (AMD EPYC)"}, {"method": "PBE", "program": "VASP 6.6.1", "values": {"volume": 20.54, "a": 3.45}, "minus_measured": {"volume": 0.5, "a": 0.028}, "volume_above_measured_percent": 2.5, "magnetic_order": "none"}, {"method": "PBE", "program": "our DFT code", "values": {"volume": 20.46, "a": 3.446}, "minus_measured": {"volume": 0.42, "a": 0.024}, "volume_above_measured_percent": 2.1, "magnetic_order": "none", "vCPU_hours": 0.026, "longest_run": "Our DFT code, PBE relaxation (2 atoms, 5,324 k-points, 5 steps): 5 s on 4 vCPUs (AMD EPYC)"}, {"method": "PBEsol", "program": "our DFT code", "values": {"volume": 19.46, "a": 3.389}, "minus_measured": {"volume": -0.58, "a": -0.033}, "volume_above_measured_percent": -2.9, "magnetic_order": "none", "vCPU_hours": 0.026, "longest_run": "Our DFT code, PBEsol relaxation (2 atoms, 5,488 k-points, 5 steps): 6 s on 4 vCPUs (AMD EPYC)"}, {"method": "PBEsol", "program": "VASP 6.6.1", "values": {"volume": 19.55, "a": 3.394}, "minus_measured": {"volume": -0.49, "a": -0.028}, "volume_above_measured_percent": -2.4, "magnetic_order": "none"}, {"method": "revPBE", "program": "our DFT code", "values": {"volume": 20.94, "a": 3.473}, "minus_measured": {"volume": 0.9, "a": 0.051}, "volume_above_measured_percent": 4.5, "magnetic_order": "none", "vCPU_hours": 0.027, "longest_run": "Our DFT code, revPBE relaxation (2 atoms, 5,324 k-points, 5 steps): 6 s on 4 vCPUs (AMD EPYC)"}, {"method": "RPBE", "program": "our DFT code", "values": {"volume": 21.13, "a": 3.483}, "minus_measured": {"volume": 1.09, "a": 0.061}, "volume_above_measured_percent": 5.5, "magnetic_order": "none", "vCPU_hours": 0.024, "longest_run": "Our DFT code, RPBE relaxation (2 atoms, 5,324 k-points, 5 steps): 5 s on 4 vCPUs (AMD EPYC)"}], "GGAs with dispersion forces": [{"method": "BEEF-vdW", "program": "VASP 6.6.1", "values": {"volume": 20.86, "a": 3.469}, "minus_measured": {"volume": 0.82, "a": 0.047}, "volume_above_measured_percent": 4.1, "magnetic_order": "none"}, {"method": "optB86b-vdW", "program": "VASP 6.6.1", "values": {"volume": 19.82, "a": 3.41}, "minus_measured": {"volume": -0.22, "a": -0.012}, "volume_above_measured_percent": -1.1, "magnetic_order": "none"}, {"method": "optB88-vdW", "program": "VASP 6.6.1", "values": {"volume": 20.15, "a": 3.429}, "minus_measured": {"volume": 0.11, "a": 0.007}, "volume_above_measured_percent": 0.6, "magnetic_order": "none"}, {"method": "PBE+D3", "program": "our DFT code", "values": {"volume": 19.65, "a": 3.4}, "minus_measured": {"volume": -0.39, "a": -0.022}, "volume_above_measured_percent": -1.9, "magnetic_order": "none", "vCPU_hours": 0.027, "longest_run": "Our DFT code, PBE+D3 relaxation (2 atoms, 5,488 k-points, 5 steps): 6 s on 4 vCPUs (AMD EPYC)"}, {"method": "rev-vdW-DF2", "program": "VASP 6.6.1", "values": {"volume": 19.92, "a": 3.415}, "minus_measured": {"volume": -0.12, "a": -0.007}, "volume_above_measured_percent": -0.6, "magnetic_order": "none"}, {"method": "revPBE+D3", "program": "our DFT code", "values": {"volume": 19.4, "a": 3.385}, "minus_measured": {"volume": -0.64, "a": -0.037}, "volume_above_measured_percent": -3.2, "magnetic_order": "none", "vCPU_hours": 0.029, "longest_run": "Our DFT code, revPBE+D3 relaxation (2 atoms, 5,488 k-points, 5 steps): 6 s on 4 vCPUs (AMD EPYC)"}, {"method": "rVV10", "program": "VASP 6.6.1", "values": {"volume": 20.7, "a": 3.459}, "minus_measured": {"volume": 0.66, "a": 0.037}, "volume_above_measured_percent": 3.3, "magnetic_order": "none"}, {"method": "vdW-DF-cx", "program": "VASP 6.6.1", "values": {"volume": 19.54, "a": 3.394}, "minus_measured": {"volume": -0.5, "a": -0.028}, "volume_above_measured_percent": -2.5, "magnetic_order": "none"}, {"method": "vdW-DF2", "program": "VASP 6.6.1", "values": {"volume": 21.9, "a": 3.525}, "minus_measured": {"volume": 1.86, "a": 0.103}, "volume_above_measured_percent": 9.3, "magnetic_order": "none"}, {"method": "vdW-DF3-opt2", "program": "VASP 6.6.1", "values": {"volume": 19.84, "a": 3.411}, "minus_measured": {"volume": -0.2, "a": -0.011}, "volume_above_measured_percent": -1.0, "magnetic_order": "none"}], "meta-GGAs": [{"method": "LAK", "program": "VASP 6.6.1", "values": {"volume": 21.03, "a": 3.478}, "minus_measured": {"volume": 0.99, "a": 0.056}, "volume_above_measured_percent": 5.0, "magnetic_order": "none"}, {"method": "MS2", "program": "VASP 6.6.1", "values": {"volume": 19.71, "a": 3.403}, "minus_measured": {"volume": -0.33, "a": -0.019}, "volume_above_measured_percent": -1.6, "magnetic_order": "none"}, {"method": "OFR2", "program": "VASP 6.6.1", "values": {"volume": 19.58, "a": 3.396}, "minus_measured": {"volume": -0.46, "a": -0.026}, "volume_above_measured_percent": -2.3, "magnetic_order": "none"}, {"method": "r²SCAN", "program": "our DFT code", "values": {"volume": 19.93, "a": 3.416}, "minus_measured": {"volume": -0.11, "a": -0.006}, "volume_above_measured_percent": -0.5, "magnetic_order": "none", "vCPU_hours": 0.028, "longest_run": "Our DFT code, r²SCAN relaxation (2 atoms, 5,324 k-points, 5 steps): 7 s on 4 vCPUs (AMD EPYC)"}, {"method": "r²SCAN", "program": "VASP 6.6.1", "values": {"volume": 20.06, "a": 3.423}, "minus_measured": {"volume": 0.02, "a": 0.001}, "volume_above_measured_percent": 0.1, "magnetic_order": "none"}, {"method": "r²SCAN", "program": "ABINIT 10.8.3", "values": {"volume": 20.14, "a": 3.428}, "minus_measured": {"volume": 0.1, "a": 0.006}, "volume_above_measured_percent": 0.5, "magnetic_order": "none"}, {"method": "r²SCAN+D3", "program": "our DFT code", "values": {"volume": 19.57, "a": 3.395}, "minus_measured": {"volume": -0.47, "a": -0.027}, "volume_above_measured_percent": -2.3, "magnetic_order": "none", "vCPU_hours": 0.031, "longest_run": "Our DFT code, r²SCAN+D3 relaxation (2 atoms, 5,488 k-points, 5 steps): 7 s on 4 vCPUs (AMD EPYC)"}, {"method": "r²SCAN+D4", "program": "our DFT code", "values": {"volume": 19.79, "a": 3.408}, "minus_measured": {"volume": -0.25, "a": -0.014}, "volume_above_measured_percent": -1.2, "magnetic_order": "none", "vCPU_hours": 0.029, "longest_run": "Our DFT code, r²SCAN+D4 relaxation (2 atoms, 5,324 k-points, 5 steps): 7 s on 4 vCPUs (AMD EPYC)"}, {"method": "r²SCAN+rVV10", "program": "our DFT code", "values": {"volume": 19.63, "a": 3.399}, "minus_measured": {"volume": -0.41, "a": -0.023}, "volume_above_measured_percent": -2.0, "magnetic_order": "none", "vCPU_hours": 0.032, "longest_run": "Our DFT code, r²SCAN+rVV10 relaxation (2 atoms, 5,488 k-points, 5 steps): 8 s on 4 vCPUs (AMD EPYC)"}, {"method": "SCAN", "program": "VASP 6.6.1", "values": {"volume": 19.49, "a": 3.391}, "minus_measured": {"volume": -0.55, "a": -0.031}, "volume_above_measured_percent": -2.7, "magnetic_order": "none"}], "hybrid functionals": [{"method": "B3LYP", "program": "our DFT code", "values": {"volume": 21.08, "a": 3.48}, "minus_measured": {"volume": 1.04, "a": 0.058}, "volume_above_measured_percent": 5.2, "magnetic_order": "none", "vCPU_hours": 1.8, "longest_run": "Our DFT code, B3LYP relaxation (2 atoms, 1,024 k-points, 5 steps): 3.2 min on 16 vCPUs (AMD EPYC)"}, {"method": "HSE06", "program": "our DFT code", "values": {"volume": 20.4, "a": 3.443}, "minus_measured": {"volume": 0.36, "a": 0.021}, "volume_above_measured_percent": 1.8, "magnetic_order": "none", "vCPU_hours": 1.4, "longest_run": "Our DFT code, HSE06 relaxation (2 atoms, 1,024 k-points, 5 steps): 3.0 min on 16 vCPUs (AMD EPYC)"}, {"method": "HSE06", "program": "VASP 6.6.1", "values": {"volume": 20.39, "a": 3.442}, "minus_measured": {"volume": 0.35, "a": 0.02}, "volume_above_measured_percent": 1.8, "magnetic_order": "ferromagnetic, too faint to trust"}, {"method": "HSE06+D3", "program": "our DFT code", "values": {"volume": 19.27, "a": 3.378}, "minus_measured": {"volume": -0.77, "a": -0.044}, "volume_above_measured_percent": -3.8, "magnetic_order": "none", "vCPU_hours": 2.5, "longest_run": "Our DFT code, HSE06+D3 relaxation (2 atoms, 1,024 k-points, 5 steps): 3.8 min on 16 vCPUs (Intel Xeon)"}, {"method": "HSEsol", "program": "our DFT code", "values": {"volume": 19.72, "a": 3.404}, "minus_measured": {"volume": -0.32, "a": -0.018}, "volume_above_measured_percent": -1.6, "magnetic_order": "none", "vCPU_hours": 1.1, "longest_run": "Our DFT code, HSEsol single point (2 atoms, 1,024 k-points, spin-polarised): 90 s on 16 vCPUs (AMD EPYC)"}, {"method": "PBE0", "program": "our DFT code", "values": {"volume": 20.38, "a": 3.442}, "minus_measured": {"volume": 0.34, "a": 0.02}, "volume_above_measured_percent": 1.7, "magnetic_order": "none", "vCPU_hours": 1.8, "longest_run": "Our DFT code, PBE0 relaxation (2 atoms, 1,024 k-points, 5 steps): 3.6 min on 16 vCPUs (AMD EPYC)"}, {"method": "r²SCAN0", "program": "our DFT code", "values": {"volume": 20.07, "a": 3.424}, "minus_measured": {"volume": 0.03, "a": 0.002}, "volume_above_measured_percent": 0.2, "magnetic_order": "none", "vCPU_hours": 1.2, "longest_run": "Our DFT code, r²SCAN0 relaxation (2 atoms, 1,024 k-points, 4 steps): 84 s on 16 vCPUs (AMD EPYC)"}, {"method": "r²SCANh", "program": "our DFT code", "values": {"volume": 19.99, "a": 3.419}, "minus_measured": {"volume": -0.05, "a": -0.003}, "volume_above_measured_percent": -0.2, "magnetic_order": "none", "vCPU_hours": 1.0, "longest_run": "Our DFT code, r²SCANh single point (2 atoms, 1,024 k-points, spin-polarised): 77 s on 16 vCPUs (AMD EPYC)"}]}, "without_a_value": [{"methods": ["revTPSS in VASP"], "why": "Our set-up doesn't run it."}, {"methods": ["r²SCAN-L in VASP"], "why": "Our set-up doesn't run it."}]}